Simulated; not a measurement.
{"formula": "UB4", "space_group": "P4/mbm", "property": "Sommerfeld coefficient", "units": {"Sommerfeld coefficient": "mJ/(mol K²)"}, "notes": ["A measured coefficient includes the enhancement of the electrons' mass by phonons and by spin fluctuations.", "The measured volume is a single paper's, mostly at room temperature, and other papers' can differ from it by 1 or 2%.", "A value from a ground state's bands leaves out spin–orbit coupling.", "The starting structure is a measured one from the Crystallography Open Database, with 20 atoms in the primitive cell.", "Each ground state has the lowest of a few collinear magnetic orders, which needn't be the real crystal's.", "A method without structure_from relaxed the crystal itself. Its time sums all of its runs on this crystal, with any search of magnetic orders. A method with structure_from starts from that ground state, whose runs its time leaves out, and so does one with relaxed_again_from, which then relaxes the crystal by its own method. Runs on elements and free atoms, which many crystals share, are mostly left out too. Machines differ, so like runs' times can differ severalfold. K-points are counted before symmetry."], "notes_on_several_methods": [{"methods": ["LDA's bands alone, averaged over about 0.1 eV", "AM05's bands alone, averaged over about 0.1 eV", "BLYP's bands alone, averaged over about 0.1 eV", "PBE's bands alone, averaged over about 0.1 eV", "PBEsol's bands alone, averaged over about 0.1 eV", "revPBE's bands alone, averaged over about 0.1 eV", "RPBE's bands alone, averaged over about 0.1 eV", "BEEF-vdW's bands alone, averaged over about 0.1 eV", "optB86b-vdW's bands alone, averaged over about 0.1 eV", "optB88-vdW's bands alone, averaged over about 0.1 eV", "PBE+D3's bands alone, averaged over about 0.1 eV", "rev-vdW-DF2's bands alone, averaged over about 0.1 eV", "revPBE+D3's bands alone, averaged over about 0.1 eV", "rVV10's bands alone, averaged over about 0.1 eV", "vdW-DF-cx's bands alone, averaged over about 0.1 eV", "vdW-DF2's bands alone, averaged over about 0.1 eV", "vdW-DF3-opt2's bands alone, averaged over about 0.1 eV", "LAK's bands alone, averaged over about 0.1 eV", "MS2's bands alone, averaged over about 0.1 eV", "revTPSS's bands alone, averaged over about 0.1 eV", "r²SCAN's bands alone, averaged over about 0.1 eV in VASP 6.6.1", "r²SCAN+D3's bands alone, averaged over about 0.1 eV", "r²SCAN+D4's bands alone, averaged over about 0.1 eV", "r²SCAN-L's bands alone, averaged over about 0.1 eV", "SCAN's bands alone, averaged over about 0.1 eV"], "note": "Spin–orbit coupling, which is left out, splits the 5f bands of uranium, and DFT can miss strong correlation in them, so the real states at the Fermi level may be quite different."}], "measured": [{"quantity": "Sommerfeld coefficient", "value": 24.9, "source": "quoted by the paper “Magnetoresistance and de Haas-van Alphen Effect in UB₄”"}], "calculated": {"the local density approximation": [{"method": "LDA's bands alone, averaged over about 0.1 eV", "program": "our DFT code", "values": {"Sommerfeld coefficient": 7.88}, "minus_measured": {"Sommerfeld coefficient": -17.02}, "volume_above_measured_percent": -6.2, "magnetic_order": "none", "vCPU_hours": 0.64, "longest_run": "Our DFT code, LDA single point (20 atoms, 225 k-points, spin-polarised, light settings): 2.1 min on 4 vCPUs (Intel Xeon)"}], "GGAs": [{"method": "AM05's bands alone, averaged over about 0.1 eV", "program": "VASP 6.6.1", "values": {"Sommerfeld coefficient": 7.89}, "minus_measured": {"Sommerfeld coefficient": -17.01}, "volume_above_measured_percent": -5.0, "magnetic_order": "none"}, {"method": "BLYP's bands alone, averaged over about 0.1 eV", "program": "our DFT code", "qualified_as": {"Sommerfeld coefficient": "in its own antiferromagnetic order"}, "values": {"Sommerfeld coefficient": 8.93}, "minus_measured": {"Sommerfeld coefficient": -15.97}, "volume_above_measured_percent": 2.2, "magnetic_order": "antiferromagnetic", "vCPU_hours": 4.8, "longest_run": "Our DFT code, BLYP relaxation (40 atoms, 90 k-points, spin-polarised, 6 steps): 3.0 min on 16 vCPUs (AMD EPYC)"}, {"method": "PBE's bands alone, averaged over about 0.1 eV", "program": "VASP 6.6.1", "values": {"Sommerfeld coefficient": 8.38}, "minus_measured": {"Sommerfeld coefficient": -16.52}, "volume_above_measured_percent": -2.5, "magnetic_order": "none"}, {"method": "PBE's bands alone, averaged over about 0.1 eV", "program": "our DFT code", "qualified_as": {"Sommerfeld coefficient": "in its own antiferromagnetic order"}, "values": {"Sommerfeld coefficient": 7.82}, "minus_measured": {"Sommerfeld coefficient": -17.08}, "volume_above_measured_percent": -1.8, "magnetic_order": "antiferromagnetic", "vCPU_hours": 5.4, "longest_run": "Our DFT code, PBE relaxation (40 atoms, 108 k-points, spin-polarised, 6 steps): 3.4 min on 16 vCPUs (AMD EPYC)"}, {"method": "PBEsol's bands alone, averaged over about 0.1 eV", "program": "our DFT code", "values": {"Sommerfeld coefficient": 8.06}, "minus_measured": {"Sommerfeld coefficient": -16.84}, "volume_above_measured_percent": -4.4, "magnetic_order": "none", "vCPU_hours": 1.2, "longest_run": "Our DFT code, PBEsol single point (20 atoms, 160 k-points, spin-polarised, light settings): 2.0 min on 4 vCPUs (Intel Xeon)"}, {"method": "PBEsol's bands alone, averaged over about 0.1 eV", "program": "VASP 6.6.1", "values": {"Sommerfeld coefficient": 7.96}, "minus_measured": {"Sommerfeld coefficient": -16.94}, "volume_above_measured_percent": -4.6, "magnetic_order": "none"}, {"method": "revPBE's bands alone, averaged over about 0.1 eV", "program": "our DFT code", "qualified_as": {"Sommerfeld coefficient": "in its own antiferromagnetic order"}, "values": {"Sommerfeld coefficient": 7.91}, "minus_measured": {"Sommerfeld coefficient": -16.99}, "volume_above_measured_percent": -0.4, "magnetic_order": "antiferromagnetic", "vCPU_hours": 5.6, "longest_run": "Our DFT code, revPBE relaxation (40 atoms, 108 k-points, spin-polarised, 6 steps): 4.7 min on 16 vCPUs (Intel Xeon)"}, {"method": "RPBE's bands alone, averaged over about 0.1 eV", "program": "our DFT code", "qualified_as": {"Sommerfeld coefficient": "in its own antiferromagnetic order"}, "values": {"Sommerfeld coefficient": 7.95}, "minus_measured": {"Sommerfeld coefficient": -16.95}, "volume_above_measured_percent": 0.0, "magnetic_order": "antiferromagnetic", "vCPU_hours": 5.2, "longest_run": "Our DFT code, RPBE relaxation (40 atoms, 108 k-points, spin-polarised, 6 steps): 3.4 min on 16 vCPUs (Intel Xeon)"}], "GGAs with dispersion forces": [{"method": "BEEF-vdW's bands alone, averaged over about 0.1 eV", "program": "VASP 6.6.1", "qualified_as": {"Sommerfeld coefficient": "in its own antiferromagnetic order"}, "values": {"Sommerfeld coefficient": 7.94}, "minus_measured": {"Sommerfeld coefficient": -16.96}, "volume_above_measured_percent": -0.5, "magnetic_order": "antiferromagnetic"}, {"method": "optB86b-vdW's bands alone, averaged over about 0.1 eV", "program": "VASP 6.6.1", "values": {"Sommerfeld coefficient": 8.43}, "minus_measured": {"Sommerfeld coefficient": -16.47}, "volume_above_measured_percent": -2.6, "magnetic_order": "none"}, {"method": "optB88-vdW's bands alone, averaged over about 0.1 eV", "program": "VASP 6.6.1", "values": {"Sommerfeld coefficient": 8.76}, "minus_measured": {"Sommerfeld coefficient": -16.14}, "volume_above_measured_percent": -1.6, "magnetic_order": "none"}, {"method": "PBE+D3's bands alone, averaged over about 0.1 eV", "program": "our DFT code", "qualified_as": {"Sommerfeld coefficient": "in its own antiferromagnetic order"}, "values": {"Sommerfeld coefficient": 7.51}, "minus_measured": {"Sommerfeld coefficient": -17.39}, "volume_above_measured_percent": -4.7, "magnetic_order": "antiferromagnetic, undecided", "vCPU_hours": 3.1, "longest_run": "Our DFT code, PBE+D3 single point (20 atoms, 160 k-points, spin-polarised, light settings): 2.4 min on 4 vCPUs (Intel Xeon)"}, {"method": "rev-vdW-DF2's bands alone, averaged over about 0.1 eV", "program": "VASP 6.6.1", "values": {"Sommerfeld coefficient": 8.37}, "minus_measured": {"Sommerfeld coefficient": -16.53}, "volume_above_measured_percent": -2.9, "magnetic_order": "none"}, {"method": "revPBE+D3's bands alone, averaged over about 0.1 eV", "program": "our DFT code", "values": {"Sommerfeld coefficient": 7.76}, "minus_measured": {"Sommerfeld coefficient": -17.14}, "volume_above_measured_percent": -5.7, "magnetic_order": "none", "vCPU_hours": 1.3, "longest_run": "Our DFT code, revPBE+D3 single point (20 atoms, 225 k-points, spin-polarised, light settings): 5.3 min on 4 vCPUs (Intel Xeon)"}, {"method": "rVV10's bands alone, averaged over about 0.1 eV", "program": "VASP 6.6.1", "qualified_as": {"Sommerfeld coefficient": "in its own antiferromagnetic order"}, "values": {"Sommerfeld coefficient": 7.77}, "minus_measured": {"Sommerfeld coefficient": -17.13}, "volume_above_measured_percent": -0.3, "magnetic_order": "antiferromagnetic"}, {"method": "vdW-DF-cx's bands alone, averaged over about 0.1 eV", "program": "VASP 6.6.1", "values": {"Sommerfeld coefficient": 8.26}, "minus_measured": {"Sommerfeld coefficient": -16.64}, "volume_above_measured_percent": -3.1, "magnetic_order": "none"}, {"method": "vdW-DF2's bands alone, averaged over about 0.1 eV", "program": "VASP 6.6.1", "qualified_as": {"Sommerfeld coefficient": "in its own antiferromagnetic order"}, "values": {"Sommerfeld coefficient": 6.6}, "minus_measured": {"Sommerfeld coefficient": -18.3}, "volume_above_measured_percent": 4.4, "magnetic_order": "antiferromagnetic"}, {"method": "vdW-DF3-opt2's bands alone, averaged over about 0.1 eV", "program": "VASP 6.6.1", "values": {"Sommerfeld coefficient": 8.3}, "minus_measured": {"Sommerfeld coefficient": -16.6}, "volume_above_measured_percent": -3.2, "magnetic_order": "none"}], "meta-GGAs": [{"method": "LAK's bands alone, averaged over about 0.1 eV", "program": "VASP 6.6.1", "qualified_as": {"Sommerfeld coefficient": "in its own antiferromagnetic order"}, "values": {"Sommerfeld coefficient": 2.82}, "minus_measured": {"Sommerfeld coefficient": -22.08}, "volume_above_measured_percent": 3.2, "magnetic_order": "antiferromagnetic"}, {"method": "MS2's bands alone, averaged over about 0.1 eV", "program": "VASP 6.6.1", "qualified_as": {"Sommerfeld coefficient": "in its own antiferromagnetic order"}, "values": {"Sommerfeld coefficient": 6.74}, "minus_measured": {"Sommerfeld coefficient": -18.16}, "volume_above_measured_percent": -3.8, "magnetic_order": "antiferromagnetic"}, {"method": "revTPSS's bands alone, averaged over about 0.1 eV", "program": "VASP 6.6.1", "values": {"Sommerfeld coefficient": 7.46}, "minus_measured": {"Sommerfeld coefficient": -17.44}, "volume_above_measured_percent": -4.4, "magnetic_order": "none"}, {"method": "r²SCAN's bands alone, averaged over about 0.1 eV", "program": "our DFT code", "qualified_as": {"Sommerfeld coefficient": "in its own antiferromagnetic order"}, "notes": ["DFT can miss strong correlation in the 5f bands of uranium, so the real states at the Fermi level may be quite different."], "values": {"Sommerfeld coefficient": 1.34}, "minus_measured": {"Sommerfeld coefficient": -23.56}, "volume_above_measured_percent": 1.3, "magnetic_order": "antiferromagnetic", "vCPU_hours": 16, "longest_run": "Our DFT code, r²SCAN relaxation (20 atoms, 180 k-points, spin-polarised, 7 steps): 8.1 min on 16 vCPUs (AMD EPYC)"}, {"method": "r²SCAN's bands alone, averaged over about 0.1 eV", "program": "VASP 6.6.1", "qualified_as": {"Sommerfeld coefficient": "in its own antiferromagnetic order"}, "values": {"Sommerfeld coefficient": 2.88}, "minus_measured": {"Sommerfeld coefficient": -22.02}, "volume_above_measured_percent": 1.0, "magnetic_order": "antiferromagnetic"}, {"method": "r²SCAN+D3's bands alone, averaged over about 0.1 eV", "program": "our DFT code", "qualified_as": {"Sommerfeld coefficient": "in its own antiferromagnetic order"}, "values": {"Sommerfeld coefficient": 3.31}, "minus_measured": {"Sommerfeld coefficient": -21.59}, "volume_above_measured_percent": -0.1, "magnetic_order": "antiferromagnetic", "vCPU_hours": 12, "longest_run": "Our DFT code, r²SCAN+D3 single point with band energies (20 atoms, 450 k-points, bands at 644 k-points, spin-polarised): 8.2 min on 16 vCPUs (Intel Xeon)"}, {"method": "r²SCAN+D4's bands alone, averaged over about 0.1 eV", "program": "our DFT code", "qualified_as": {"Sommerfeld coefficient": "in its own antiferromagnetic order"}, "values": {"Sommerfeld coefficient": 3.23}, "minus_measured": {"Sommerfeld coefficient": -21.67}, "volume_above_measured_percent": 0.2, "magnetic_order": "antiferromagnetic", "vCPU_hours": 11, "longest_run": "Our DFT code, r²SCAN+D4 single point with band energies (20 atoms, 450 k-points, bands at 587 k-points, spin-polarised): 6.9 min on 16 vCPUs (AMD EPYC)"}, {"method": "r²SCAN+rVV10's bands alone, averaged over about 0.1 eV", "program": "our DFT code", "qualified_as": {"Sommerfeld coefficient": "in its own antiferromagnetic order"}, "notes": ["DFT can miss strong correlation in the 5f bands of uranium, so the real states at the Fermi level may be quite different."], "values": {"Sommerfeld coefficient": 1.5}, "minus_measured": {"Sommerfeld coefficient": -23.4}, "volume_above_measured_percent": 0.6, "magnetic_order": "antiferromagnetic", "vCPU_hours": 17, "longest_run": "Our DFT code, r²SCAN+rVV10 relaxation (20 atoms, 450 k-points, spin-polarised, 8 steps): 8.3 min on 16 vCPUs (AMD EPYC)"}, {"method": "r²SCAN-L's bands alone, averaged over about 0.1 eV", "program": "VASP 6.6.1", "values": {"Sommerfeld coefficient": 8.14}, "minus_measured": {"Sommerfeld coefficient": -16.76}, "volume_above_measured_percent": -1.8, "magnetic_order": "none"}, {"method": "SCAN's bands alone, averaged over about 0.1 eV", "program": "VASP 6.6.1", "qualified_as": {"Sommerfeld coefficient": "in its own antiferromagnetic order"}, "notes": ["In our first four compounds of uranium, SCAN in VASP lay unusually far from r²SCAN, by 0.6 to 0.9 eV per U and 3 to 5% in volume. We haven't checked whether that comes from the functional or from its PAW file, which was made for PBE."], "values": {"Sommerfeld coefficient": 6.68}, "minus_measured": {"Sommerfeld coefficient": -18.22}, "volume_above_measured_percent": -2.9, "magnetic_order": "antiferromagnetic"}]}, "without_a_value": [{"methods": ["r²SCANh in our DFT code"], "why": "It gave no result. The electrons did not reach self-consistency."}, {"methods": ["r²SCAN in ABINIT"], "why": "Our set-up doesn't run it."}, {"methods": ["OFR2 in VASP"], "why": "Our set-up doesn't run it."}]}